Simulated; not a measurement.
{"formula": "Be2SiO4", "space_group": "R-3", "property": "cell", "units": {"volume": "Å³ per atom", "a": "Å", "c": "Å"}, "notes": ["The measured volume is a single paper's, mostly at room temperature, and other papers' can differ from it by 1 or 2%.", "A calculated cell leaves out zero-point and thermal expansion, unless its method names them.", "The starting structure is a measured one from the Crystallography Open Database, with 42 atoms in the primitive cell.", "A method without structure_from relaxed the crystal itself. Its time sums all of its runs on this crystal, with any search of magnetic orders. A method with structure_from starts from that ground state, whose runs its time leaves out, and so does one with relaxed_again_from, which then relaxes the crystal by its own method. Runs on elements and free atoms, which many crystals share, are mostly left out too. Machines differ, so like runs' times can differ severalfold. K-points are counted before symmetry."], "measured": [{"quantity": "volume", "value": 8.82, "conditions": "at an unlisted temperature", "source": "Downs and Gibbs, American Mineralogist 72, 769, 1987; COD 9001088"}, {"quantity": "a", "value": 12.472, "conditions": "at an unlisted temperature", "source": "Downs and Gibbs, American Mineralogist 72, 769, 1987; COD 9001088"}, {"quantity": "c", "value": 8.251, "conditions": "at an unlisted temperature", "source": "Downs and Gibbs, American Mineralogist 72, 769, 1987; COD 9001088"}], "calculated": {"learned potentials": [{"method": "MACE-MPA-0 (a learned potential that was trained on PBE), at its own relaxed structure and not DFT's", "program": "UPET 0.3.1; MACE 0.3.16; ASE 3.30", "calculation": "a look by learned potentials", "values": {"volume": 9.11}, "minus_measured": {"volume": 0.29}, "vCPU_hours": 0.9, "longest_run": "The learned potentials MACE-MPA-0, PET-MAD, PET-OMat and PET-OMATPES, relaxation in each (84 atoms): 2.1 min on 4 vCPUs (Intel Xeon)", "time_is_shared_with": ["PET-MAD", "PET-OMATPES", "PET-OMat"]}, {"method": "PET-MAD (a learned potential that was trained on r²SCAN), at its own relaxed structure and not DFT's", "program": "UPET 0.3.1; MACE 0.3.16; ASE 3.30", "calculation": "a look by learned potentials", "values": {"volume": 8.8}, "minus_measured": {"volume": -0.02}, "vCPU_hours": 0.9, "longest_run": "The learned potentials MACE-MPA-0, PET-MAD, PET-OMat and PET-OMATPES, relaxation in each (84 atoms): 2.1 min on 4 vCPUs (Intel Xeon)", "time_is_shared_with": ["PET-OMATPES", "PET-OMat", "MACE-MPA-0"]}, {"method": "PET-OMat (a learned potential that was trained on PBE), at its own relaxed structure and not DFT's", "program": "UPET 0.3.1; MACE 0.3.16; ASE 3.30", "calculation": "a look by learned potentials", "values": {"volume": 9.06}, "minus_measured": {"volume": 0.24}, "vCPU_hours": 0.9, "longest_run": "The learned potentials MACE-MPA-0, PET-MAD, PET-OMat and PET-OMATPES, relaxation in each (84 atoms): 2.1 min on 4 vCPUs (Intel Xeon)", "time_is_shared_with": ["PET-MAD", "PET-OMATPES", "MACE-MPA-0"]}, {"method": "PET-OMATPES (a learned potential that was trained on r²SCAN), at its own relaxed structure and not DFT's", "program": "UPET 0.3.1; MACE 0.3.16; ASE 3.30", "calculation": "a look by learned potentials", "values": {"volume": 8.82}, "minus_measured": {"volume": 0.0}, "vCPU_hours": 0.9, "longest_run": "The learned potentials MACE-MPA-0, PET-MAD, PET-OMat and PET-OMATPES, relaxation in each (84 atoms): 2.1 min on 4 vCPUs (Intel Xeon)", "time_is_shared_with": ["PET-MAD", "PET-OMat", "MACE-MPA-0"]}], "the local density approximation": [{"method": "LDA", "program": "our DFT code", "values": {"volume": 8.59, "a": 12.367, "c": 8.168}, "minus_measured": {"volume": -0.23, "a": -0.105, "c": -0.083}, "volume_above_measured_percent": -2.7, "vCPU_hours": 0.14, "longest_run": "Our DFT code, LDA single point with band energies (42 atoms, 3×3×3 k-mesh, bands at 51 k-points): 8 s on 16 vCPUs (AMD EPYC)"}], "GGAs": [{"method": "AM05", "program": "VASP 6.6.1", "values": {"volume": 8.91, "a": 12.52, "c": 8.27}, "minus_measured": {"volume": 0.09, "a": 0.048, "c": 0.019}, "volume_above_measured_percent": 1.0}, {"method": "BLYP", "program": "our DFT code", "values": {"volume": 9.17, "a": 12.632, "c": 8.363}, "minus_measured": {"volume": 0.35, "a": 0.16, "c": 0.112}, "volume_above_measured_percent": 4.0, "vCPU_hours": 0.16, "longest_run": "Our DFT code, BLYP single point with band energies (42 atoms, 3×3×3 k-mesh, bands at 51 k-points): 11 s on 16 vCPUs (Intel Xeon)"}, {"method": "PBE", "program": "VASP 6.6.1", "values": {"volume": 9.07, "a": 12.591, "c": 8.324}, "minus_measured": {"volume": 0.25, "a": 0.119, "c": 0.073}, "volume_above_measured_percent": 2.8}, {"method": "PBE", "program": "our DFT code", "values": {"volume": 9.04, "a": 12.575, "c": 8.315}, "minus_measured": {"volume": 0.22, "a": 0.103, "c": 0.064}, "volume_above_measured_percent": 2.5, "vCPU_hours": 0.15, "longest_run": "Our DFT code, PBE single point with band energies (42 atoms, 3×3×3 k-mesh, bands at 51 k-points): 11 s on 16 vCPUs (Intel Xeon)"}, {"method": "PBEsol", "program": "our DFT code", "values": {"volume": 8.84, "a": 12.489, "c": 8.25}, "minus_measured": {"volume": 0.02, "a": 0.017, "c": -0.001}, "volume_above_measured_percent": 0.3, "vCPU_hours": 0.16, "longest_run": "Our DFT code, PBEsol single point with band energies (42 atoms, 3×3×3 k-mesh, bands at 51 k-points): 13 s on 16 vCPUs (AMD EPYC)"}, {"method": "PBEsol", "program": "VASP 6.6.1", "values": {"volume": 8.88, "a": 12.504, "c": 8.26}, "minus_measured": {"volume": 0.06, "a": 0.032, "c": 0.009}, "volume_above_measured_percent": 0.6}, {"method": "revPBE", "program": "our DFT code", "values": {"volume": 9.21, "a": 12.653, "c": 8.369}, "minus_measured": {"volume": 0.39, "a": 0.181, "c": 0.118}, "volume_above_measured_percent": 4.4, "vCPU_hours": 0.16, "longest_run": "Our DFT code, revPBE single point with band energies (42 atoms, 3×3×3 k-mesh, bands at 51 k-points): 12 s on 16 vCPUs (AMD EPYC)"}, {"method": "RPBE", "program": "our DFT code", "values": {"volume": 9.26, "a": 12.676, "c": 8.385}, "minus_measured": {"volume": 0.44, "a": 0.204, "c": 0.134}, "volume_above_measured_percent": 5.0, "vCPU_hours": 0.15, "longest_run": "Our DFT code, RPBE single point with band energies (42 atoms, 3×3×3 k-mesh, bands at 51 k-points): 11 s on 16 vCPUs (Intel Xeon)"}, {"method": "PBEsol, at 300 K with vibrations, on the crystal relaxed again in that", "program": "Our DFT code; the learned potential PET-OMAD; the learned potential PET-MAD; the learned potential PET-OMat", "relaxed_again_from": "r²SCAN", "calculation": "quasi-harmonic phonons", "notes": ["Learned potentials only chose its wavevectors and screened its stability."], "values": {"volume": 8.95}, "details": {"volume": "and 8.84 without them"}, "minus_measured": {"volume": 0.13}, "vCPU_hours": 20, "longest_run": "Our DFT code, PBEsol single point (84 atoms, 18 k-points): 50 s on 16 vCPUs (Intel Xeon)"}], "GGAs with dispersion forces": [{"method": "BEEF-vdW", "program": "VASP 6.6.1", "values": {"volume": 9.11, "a": 12.603, "c": 8.341}, "minus_measured": {"volume": 0.29, "a": 0.131, "c": 0.09}, "volume_above_measured_percent": 3.2}, {"method": "optB86b-vdW", "program": "VASP 6.6.1", "values": {"volume": 8.95, "a": 12.532, "c": 8.29}, "minus_measured": {"volume": 0.13, "a": 0.06, "c": 0.039}, "volume_above_measured_percent": 1.5}, {"method": "optB88-vdW", "program": "VASP 6.6.1", "values": {"volume": 8.97, "a": 12.539, "c": 8.299}, "minus_measured": {"volume": 0.15, "a": 0.067, "c": 0.048}, "volume_above_measured_percent": 1.7}, {"method": "PBE+D3", "program": "our DFT code", "values": {"volume": 8.87, "a": 12.494, "c": 8.265}, "minus_measured": {"volume": 0.05, "a": 0.022, "c": 0.014}, "volume_above_measured_percent": 0.5, "vCPU_hours": 0.14, "longest_run": "Our DFT code, PBE+D3 single point (42 atoms, 3×3×3 k-mesh, spin-polarised): 8 s on 4 vCPUs (AMD EPYC)"}, {"method": "rev-vdW-DF2", "program": "VASP 6.6.1", "values": {"volume": 8.95, "a": 12.534, "c": 8.292}, "minus_measured": {"volume": 0.13, "a": 0.062, "c": 0.041}, "volume_above_measured_percent": 1.5}, {"method": "revPBE+D3", "program": "our DFT code", "values": {"volume": 8.85, "a": 12.485, "c": 8.261}, "minus_measured": {"volume": 0.03, "a": 0.013, "c": 0.01}, "volume_above_measured_percent": 0.3, "vCPU_hours": 0.15, "longest_run": "Our DFT code, revPBE+D3 single point (42 atoms, 5×5×5 k-mesh): 10 s on 16 vCPUs (AMD EPYC)"}, {"method": "rVV10", "program": "VASP 6.6.1", "values": {"volume": 9.08, "a": 12.588, "c": 8.337}, "minus_measured": {"volume": 0.26, "a": 0.116, "c": 0.086}, "volume_above_measured_percent": 2.9}, {"method": "vdW-DF-cx", "program": "VASP 6.6.1", "values": {"volume": 8.96, "a": 12.538, "c": 8.288}, "minus_measured": {"volume": 0.14, "a": 0.066, "c": 0.037}, "volume_above_measured_percent": 1.5}, {"method": "vdW-DF2", "program": "VASP 6.6.1", "values": {"volume": 9.25, "a": 12.661, "c": 8.393}, "minus_measured": {"volume": 0.43, "a": 0.189, "c": 0.142}, "volume_above_measured_percent": 4.8}, {"method": "vdW-DF3-opt2", "program": "VASP 6.6.1", "values": {"volume": 8.92, "a": 12.517, "c": 8.28}, "minus_measured": {"volume": 0.1, "a": 0.045, "c": 0.029}, "volume_above_measured_percent": 1.1}], "meta-GGAs": [{"method": "LAK", "program": "VASP 6.6.1", "values": {"volume": 8.88, "a": 12.491, "c": 8.276}, "minus_measured": {"volume": 0.06, "a": 0.019, "c": 0.025}, "volume_above_measured_percent": 0.6}, {"method": "MS2", "program": "VASP 6.6.1", "values": {"volume": 8.78, "a": 12.458, "c": 8.229}, "minus_measured": {"volume": -0.04, "a": -0.014, "c": -0.022}, "volume_above_measured_percent": -0.5}, {"method": "revTPSS", "program": "VASP 6.6.1", "values": {"volume": 8.95, "a": 12.543, "c": 8.273}, "minus_measured": {"volume": 0.13, "a": 0.071, "c": 0.022}, "volume_above_measured_percent": 1.4}, {"method": "r²SCAN", "program": "our DFT code", "values": {"volume": 8.8, "a": 12.465, "c": 8.241}, "minus_measured": {"volume": -0.02, "a": -0.007, "c": -0.01}, "volume_above_measured_percent": -0.2, "vCPU_hours": 0.21, "longest_run": "Our DFT code, r²SCAN single point with band energies (42 atoms, 3×3×3 k-mesh, bands at 51 k-points): 8 s on 16 vCPUs (AMD EPYC)"}, {"method": "r²SCAN", "program": "VASP 6.6.1", "values": {"volume": 8.83, "a": 12.476, "c": 8.25}, "minus_measured": {"volume": 0.01, "a": 0.004, "c": -0.001}, "volume_above_measured_percent": 0.1}, {"method": "r²SCAN", "program": "ABINIT 10.8.3", "values": {"volume": 8.79, "a": 12.458, "c": 8.237}, "minus_measured": {"volume": -0.03, "a": -0.014, "c": -0.014}, "volume_above_measured_percent": -0.4}, {"method": "r²SCAN+D3", "program": "our DFT code", "values": {"volume": 8.73, "a": 12.43, "c": 8.219}, "minus_measured": {"volume": -0.09, "a": -0.042, "c": -0.032}, "volume_above_measured_percent": -1.1, "vCPU_hours": 0.2, "longest_run": "Our DFT code, r²SCAN+D3 single point with band energies (42 atoms, 3×3×3 k-mesh, bands at 51 k-points): 9 s on 16 vCPUs (AMD EPYC)"}, {"method": "r²SCAN+D4", "program": "our DFT code", "values": {"volume": 8.73, "a": 12.432, "c": 8.222}, "minus_measured": {"volume": -0.09, "a": -0.04, "c": -0.029}, "volume_above_measured_percent": -1.0, "vCPU_hours": 0.24, "longest_run": "Our DFT code, r²SCAN+D4 single point with band energies (42 atoms, 3×3×3 k-mesh, bands at 51 k-points): 12 s on 16 vCPUs (Intel Xeon)"}, {"method": "r²SCAN+rVV10", "program": "our DFT code", "values": {"volume": 8.76, "a": 12.444, "c": 8.229}, "minus_measured": {"volume": -0.06, "a": -0.028, "c": -0.022}, "volume_above_measured_percent": -0.7, "vCPU_hours": 0.2, "longest_run": "Our DFT code, r²SCAN+rVV10 single point with band energies (42 atoms, 3×3×3 k-mesh, bands at 51 k-points): 11 s on 16 vCPUs (Intel Xeon)"}, {"method": "SCAN", "program": "VASP 6.6.1", "values": {"volume": 8.76, "a": 12.444, "c": 8.23}, "minus_measured": {"volume": -0.06, "a": -0.028, "c": -0.021}, "volume_above_measured_percent": -0.7}, {"method": "r²SCAN, at 300 K with vibrations", "program": "Our DFT code; the learned potential PET-OMAD; the learned potential PET-MAD; the learned potential PET-OMat", "structure_from": "r²SCAN", "calculation": "quasi-harmonic phonons", "notes": ["Learned potentials only chose its wavevectors and screened its stability."], "values": {"volume": 8.91}, "details": {"volume": "and 8.80 without them"}, "minus_measured": {"volume": 0.09}, "vCPU_hours": 17, "longest_run": "Our DFT code, r²SCAN single point (84 atoms, 18 k-points): 89 s on 16 vCPUs (Intel Xeon)"}], "hybrid functionals": [{"method": "B3LYP", "program": "our DFT code", "values": {"volume": 8.91, "a": 12.512, "c": 8.281}, "minus_measured": {"volume": 0.09, "a": 0.04, "c": 0.03}, "volume_above_measured_percent": 1.0, "vCPU_hours": 0.45, "longest_run": "Our DFT code, B3LYP single point with band energies (42 atoms, 3×3×3 k-mesh, bands at 1 k-point): 23 s on 16 vCPUs (AMD EPYC)"}, {"method": "HSE06", "program": "our DFT code", "values": {"volume": 8.78, "a": 12.455, "c": 8.233}, "minus_measured": {"volume": -0.04, "a": -0.017, "c": -0.018}, "volume_above_measured_percent": -0.5, "vCPU_hours": 0.43, "longest_run": "Our DFT code, HSE06 single point with band energies (42 atoms, 3×3×3 k-mesh, bands at 1 k-point): 29 s on 16 vCPUs (Intel Xeon)"}, {"method": "HSE06", "program": "VASP 6.6.1", "values": {"volume": 8.81, "a": 12.468, "c": 8.242}, "minus_measured": {"volume": -0.01, "a": -0.004, "c": -0.009}, "volume_above_measured_percent": -0.2}, {"method": "HSE06+D3", "program": "our DFT code", "values": {"volume": 8.63, "a": 12.38, "c": 8.189}, "minus_measured": {"volume": -0.19, "a": -0.092, "c": -0.062}, "volume_above_measured_percent": -2.2, "vCPU_hours": 0.43, "longest_run": "Our DFT code, HSE06+D3 relaxation (42 atoms, 2×2×2 k-mesh, 5 steps): 24 s on 16 vCPUs (AMD EPYC)"}, {"method": "HSEsol", "program": "our DFT code", "values": {"volume": 8.65, "a": 12.395, "c": 8.19}, "minus_measured": {"volume": -0.17, "a": -0.077, "c": -0.061}, "volume_above_measured_percent": -2.0, "vCPU_hours": 1.1, "longest_run": "Our DFT code, HSEsol relaxation (42 atoms, 2×2×2 k-mesh, 4 steps): 1.8 min on 16 vCPUs (AMD EPYC)"}, {"method": "PBE0", "program": "our DFT code", "values": {"volume": 8.78, "a": 12.456, "c": 8.234}, "minus_measured": {"volume": -0.04, "a": -0.016, "c": -0.017}, "volume_above_measured_percent": -0.5, "vCPU_hours": 0.51, "longest_run": "Our DFT code, PBE0 single point with band energies (42 atoms, 3×3×3 k-mesh, bands at 1 k-point): 35 s on 16 vCPUs (Intel Xeon)"}, {"method": "r²SCAN0", "program": "our DFT code", "values": {"volume": 8.66, "a": 12.397, "c": 8.196}, "minus_measured": {"volume": -0.16, "a": -0.075, "c": -0.055}, "volume_above_measured_percent": -1.9, "vCPU_hours": 0.5, "longest_run": "Our DFT code, r²SCAN0 single point with band energies (42 atoms, 3×3×3 k-mesh, bands at 1 k-point): 32 s on 16 vCPUs (AMD EPYC)"}, {"method": "r²SCANh", "program": "our DFT code", "values": {"volume": 8.74, "a": 12.437, "c": 8.223}, "minus_measured": {"volume": -0.08, "a": -0.035, "c": -0.028}, "volume_above_measured_percent": -0.9, "vCPU_hours": 0.5, "longest_run": "Our DFT code, r²SCANh single point with band energies (42 atoms, 3×3×3 k-mesh, bands at 1 k-point): 40 s on 16 vCPUs (Intel Xeon)"}]}, "without_a_value": [{"methods": ["r²SCAN-L in VASP"], "why": "Our set-up doesn't run it."}, {"methods": ["OFR2 in VASP"], "why": "Our set-up doesn't run it."}, {"methods": ["AFQMC on the volume, on r²SCAN in our DFT code"], "why": "Our set-up doesn't run it: Its cell has over 168 electrons to be walked, which is too many for the memory that a run is given here."}]}